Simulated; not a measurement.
{"formula": "Ho", "space_group": "P6_3/mmc", "property": "sound and Debye temperature", "units": {"Debye temperature": "K"}, "notes": ["The starting structure is a measured one from the Crystallography Open Database, with 2 atoms in the primitive cell.", "Our PAW files hold the 4f electrons of Ho in the core, as those of a trivalent ion, so its 4f moments and levels are left out unless a method treats that shell by name.", "Each ground state has the lowest of a few collinear magnetic orders, which needn't be the real crystal's.", "A method without structure_from relaxed the crystal itself. Its time sums all of its runs on this crystal, with any search of magnetic orders. A method with structure_from starts from that ground state, whose runs its time leaves out, and so does one with relaxed_again_from, which then relaxes the crystal by its own method. Runs on elements and free atoms, which many crystals share, are mostly left out too. Machines differ, so like runs' times can differ severalfold. K-points are counted before symmetry."], "measured": [{"quantity": "Debye temperature", "value": 190, "conditions": "in the low-temperature limit", "source": "quoted by KnowledgeDoor's Elements Handbook"}], "calculated": {"hybrid functionals": [{"method": "B3LYP, from the polycrystal's moduli", "program": "dft", "structure_from": "B3LYP", "calculation": "small strains in a hybrid", "magnetic_order_of_its_ground_state": "antiferromagnetic", "qualified_as": {"Debye temperature": "perhaps far from converged in the k-mesh"}, "notes": ["With unscreened exchange a metal's shear constants may be further off.", "A hybrid's shear constants of a metal may be far from converged on this k-mesh, and any instability may be the mesh's. In one test in PBE0, C₁₁ − C₁₂ ran from −29 to +86 GPa over five meshes.", "Those differ slightly, which adds to the error of any difference between the runs, and can by itself fail a check."], "caution": "Some of these results are doubtful; see the notes after them.", "values": {"Debye temperature": 186}, "vCPU_hours": 101, "longest_run": "B3LYP single point for the elastic constants, unfinished (4 atoms, 432 k-points, spin-polarised): 5.0 h on 16 vCPUs (AMD EPYC)", "notes_on_the_results": {"notes": ["The DFT code strained the relaxed crystal in B3LYP. Its largest moment is 0.20 μB. Its stresses are corrected for a coarse k-mesh by runs of r²SCAN.", "r²SCAN has next to no gap there, so that correction is rough."]}}, {"method": "r²SCAN0, from the polycrystal's moduli", "program": "dft", "structure_from": "r²SCAN0", "calculation": "small strains in a hybrid", "magnetic_order_of_its_ground_state": "ferromagnetic, undecided", "qualified_as": {"Debye temperature": "perhaps far from converged in the k-mesh"}, "notes": ["With unscreened exchange a metal's shear constants may be further off.", "A hybrid's shear constants of a metal may be far from converged on this k-mesh, and any instability may be the mesh's. In one test in PBE0, C₁₁ − C₁₂ ran from −29 to +86 GPa over five meshes.", "Those differ slightly, which adds to the error of any difference between the runs, and can by itself fail a check."], "caution": "Some of these results are doubtful; see the notes after them.", "values": {"Debye temperature": 217}, "vCPU_hours": 93, "longest_run": "r²SCAN0 single point for the elastic constants, unfinished (2 atoms, 1,176 k-points, spin-polarised): 5.0 h on 16 vCPUs (AMD EPYC)", "notes_on_the_results": {"notes": ["The DFT code strained the relaxed crystal in r²SCAN0. Its largest moment is 0.43 μB. Its stresses are corrected for a coarse k-mesh by runs of r²SCAN.", "r²SCAN has next to no gap there, so that correction is rough."]}}]}, "without_a_value": [{"methods": ["small strains in HSE06, on HSE06"], "why": "It ran, and gave no value of this that we count. Its report says: There are no reliable elastic constants in HSE06. The change in r²SCAN's energies between the two k-meshes doesn't fit a stress that is linear in the strain, so it can't correct for the coarse k-mesh."}, {"methods": ["small strains in HSE06, on HSE06+D3"], "why": "It ran, and gave no value of this that we count. Its report says: There are no reliable elastic constants in HSE06+D3. The change in r²SCAN's energies between the two k-meshes doesn't fit a stress that is linear in the strain, so it can't correct for the coarse k-mesh."}, {"methods": ["small strains in a hybrid, on HSEsol"], "why": "It ran, and gave no value of this that we count. Its report says: There are no reliable elastic constants in HSEsol. The change in r²SCAN's energies between the two k-meshes doesn't fit a stress that is linear in the strain, so it can't correct for the coarse k-mesh."}, {"methods": ["small strains in a hybrid, on r²SCANh"], "why": "It ran, and gave no value of this that we count. Its report says: There are no reliable elastic constants in r²SCANh. The change in r²SCAN's energies between the two k-meshes doesn't fit a stress that is linear in the strain, so it can't correct for the coarse k-mesh."}]}